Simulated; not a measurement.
{"formula": "CoGa3", "space_group": "P4_2/mnm", "property": "formation and cohesive energy", "units": {"formation energy": "eV per atom", "cohesive energy": "eV per atom"}, "notes": ["A measured enthalpy of formation is usually for about 298 K, and from the elements in their standard states. It includes zero-point motion and the heat that the compound and its elements take up from 0 K, which a calculated formation energy leaves out.", "The measured volume is a single paper's, mostly at room temperature, and other papers' can differ from it by 1 or 2%.", "The starting structure is a measured one from the Crystallography Open Database, with 16 atoms in the primitive cell.", "Each ground state has the lowest of a few collinear magnetic orders, which needn't be the real crystal's.", "A method without structure_from relaxed the crystal itself. Its time sums all of its runs on this crystal, with any search of magnetic orders. A method with structure_from starts from that ground state, whose runs its time leaves out, and so does one with relaxed_again_from, which then relaxes the crystal by its own method. Runs on elements and free atoms, which many crystals share, are mostly left out too. Machines differ, so like runs' times can differ severalfold. K-points are counted before symmetry."], "measured": [{"quantity": "enthalpy of formation", "value": -0.305, "conditions": "give or take 0.023, by high-temperature direct synthesis calorimetry, taken here to be of the form with space group P4_2/mnm", "source": "Meschel and Kleppa, Journal of Alloys and Compounds, 1999"}, {"quantity": "cohesive energy", "value": 3.53, "conditions": "as an enthalpy, which we made from the first enthalpy of formation above and the elements' measured enthalpies of atomisation at 298 K", "source": "for the elements, McBride et al., NASA Glenn Coefficients for Calculating Thermodynamic Properties of Individual Species, 2002", "remark": "Vibrations, and the free atoms' spin–orbit coupling, usually put such a value below the cohesive energy that is calculated without them, most of all with light or with heavy elements."}], "calculated": {"learned potentials": [{"method": "MACE-MPA-0 (a learned potential that was trained on PBE), at its own relaxed structure and not DFT's", "program": "UPET 0.3.1; MACE 0.3.16; ASE 3.30", "values": {"formation energy": -0.275}, "minus_measured": {"formation energy": 0.03}, "vCPU_hours": 0.33, "longest_run": "The learned potentials MACE-MPA-0, PET-MAD, PET-OMat and PET-OMATPES, relaxation in each (38 atoms): 48 s on 4 vCPUs (Intel Xeon)", "time_is_shared_with": ["PET-OMATPES", "PET-OMat"]}, {"method": "PET-OMat (a learned potential that was trained on PBE), at its own relaxed structure and not DFT's", "program": "UPET 0.3.1; MACE 0.3.16; ASE 3.30", "values": {"formation energy": -0.256}, "minus_measured": {"formation energy": 0.049}, "vCPU_hours": 0.33, "longest_run": "The learned potentials MACE-MPA-0, PET-MAD, PET-OMat and PET-OMATPES, relaxation in each (38 atoms): 48 s on 4 vCPUs (Intel Xeon)", "time_is_shared_with": ["PET-OMATPES", "MACE-MPA-0"]}, {"method": "PET-OMATPES (a learned potential that was trained on r²SCAN), at its own relaxed structure and not DFT's", "program": "UPET 0.3.1; MACE 0.3.16; ASE 3.30", "notes": ["In our tests against r²SCAN, PET-OMATPES's formation energies were typically 0.1 eV too low for each Co (with a scatter of 0.1)."], "values": {"formation energy": -0.205}, "minus_measured": {"formation energy": 0.1}, "vCPU_hours": 0.33, "longest_run": "The learned potentials MACE-MPA-0, PET-MAD, PET-OMat and PET-OMATPES, relaxation in each (38 atoms): 48 s on 4 vCPUs (Intel Xeon)", "time_is_shared_with": ["PET-OMat", "MACE-MPA-0"]}], "the local density approximation": [{"method": "LDA", "program": "our DFT code", "notes": ["Its PAW files were made for PBE, and in tests two programs' LDA formation energies typically differed by 0.01 eV per atom, and by 0.02 in oxides."], "values": {"formation energy": -0.322}, "minus_measured": {"formation energy": -0.017}, "volume_above_measured_percent": -6.1, "magnetic_order": "none", "vCPU_hours": 0.39, "longest_run": "Our DFT code, LDA single point (16 atoms, 128 k-points, spin-polarised, light settings): 37 s on 4 vCPUs (AMD EPYC)"}], "GGAs": [{"method": "AM05", "program": "VASP 6.6.1", "values": {"formation energy": -0.309}, "minus_measured": {"formation energy": -0.004}, "volume_above_measured_percent": -3.3, "magnetic_order": "none"}, {"method": "BLYP", "program": "our DFT code", "values": {"formation energy": -0.164}, "minus_measured": {"formation energy": 0.141}, "volume_above_measured_percent": 9.2, "magnetic_order": "none", "vCPU_hours": 0.54, "longest_run": "Our DFT code, BLYP single point (16 atoms, 128 k-points, spin-polarised, light settings): 70 s on 4 vCPUs (AMD EPYC)"}, {"method": "PBE", "program": "VASP 6.6.1", "values": {"formation energy": -0.254}, "minus_measured": {"formation energy": 0.051}, "volume_above_measured_percent": 2.0, "magnetic_order": "none"}, {"method": "PBE", "program": "our DFT code", "values": {"formation energy": -0.257}, "minus_measured": {"formation energy": 0.048}, "volume_above_measured_percent": 1.8, "magnetic_order": "none", "vCPU_hours": 0.56, "longest_run": "Our DFT code, PBE single point (32 atoms, 4×4×4 k-mesh, spin-polarised, light settings): 77 s on 4 vCPUs (AMD EPYC)"}, {"method": "PBEsol", "program": "our DFT code", "values": {"formation energy": -0.301}, "minus_measured": {"formation energy": 0.004}, "volume_above_measured_percent": -3.0, "magnetic_order": "none", "vCPU_hours": 0.56, "longest_run": "Our DFT code, PBEsol single point with band energies (16 atoms, 192 k-points, bands at 295 k-points): 40 s on 16 vCPUs (Intel Xeon)"}, {"method": "PBEsol", "program": "VASP 6.6.1", "values": {"formation energy": -0.299}, "minus_measured": {"formation energy": 0.006}, "volume_above_measured_percent": -2.8, "magnetic_order": "none"}, {"method": "revPBE", "program": "our DFT code", "values": {"formation energy": -0.241}, "minus_measured": {"formation energy": 0.064}, "volume_above_measured_percent": 3.9, "magnetic_order": "none", "vCPU_hours": 0.64, "longest_run": "Our DFT code, revPBE single point (32 atoms, 4×4×4 k-mesh, spin-polarised, light settings): 81 s on 4 vCPUs (AMD EPYC)"}, {"method": "RPBE", "program": "our DFT code", "values": {"formation energy": -0.234}, "minus_measured": {"formation energy": 0.071}, "volume_above_measured_percent": 4.8, "magnetic_order": "none", "vCPU_hours": 0.58, "longest_run": "Our DFT code, RPBE single point (16 atoms, 320 k-points): 40 s on 4 vCPUs (AMD EPYC)"}], "GGAs with dispersion forces": [{"method": "BEEF-vdW", "program": "VASP 6.6.1", "values": {"formation energy": -0.204}, "minus_measured": {"formation energy": 0.101}, "volume_above_measured_percent": 4.2, "magnetic_order": "none"}, {"method": "optB86b-vdW", "program": "VASP 6.6.1", "values": {"formation energy": -0.254}, "minus_measured": {"formation energy": 0.051}, "volume_above_measured_percent": -0.2, "magnetic_order": "none"}, {"method": "optB88-vdW", "program": "VASP 6.6.1", "values": {"formation energy": -0.225}, "minus_measured": {"formation energy": 0.08}, "volume_above_measured_percent": 2.2, "magnetic_order": "none"}, {"method": "PBE+D3", "program": "our DFT code", "values": {"formation energy": -0.279}, "minus_measured": {"formation energy": 0.026}, "volume_above_measured_percent": -1.8, "magnetic_order": "none", "vCPU_hours": 0.65, "longest_run": "Our DFT code, PBE+D3 single point (32 atoms, 4×4×4 k-mesh, spin-polarised, light settings): 75 s on 4 vCPUs (AMD EPYC)"}, {"method": "rev-vdW-DF2", "program": "VASP 6.6.1", "values": {"formation energy": -0.247}, "minus_measured": {"formation energy": 0.058}, "volume_above_measured_percent": 0.4, "magnetic_order": "none"}, {"method": "revPBE+D3", "program": "our DFT code", "values": {"formation energy": -0.282}, "minus_measured": {"formation energy": 0.023}, "volume_above_measured_percent": -3.1, "magnetic_order": "none", "vCPU_hours": 0.45, "longest_run": "Our DFT code, revPBE+D3 single point (16 atoms, 128 k-points, spin-polarised, light settings): 60 s on 4 vCPUs (AMD EPYC)"}, {"method": "rVV10", "program": "VASP 6.6.1", "values": {"formation energy": -0.197}, "minus_measured": {"formation energy": 0.108}, "volume_above_measured_percent": 4.6, "magnetic_order": "none"}, {"method": "vdW-DF-cx", "program": "VASP 6.6.1", "values": {"formation energy": -0.273}, "minus_measured": {"formation energy": 0.032}, "volume_above_measured_percent": -1.8, "magnetic_order": "none"}, {"method": "vdW-DF2", "program": "VASP 6.6.1", "values": {"formation energy": -0.094}, "minus_measured": {"formation energy": 0.211}, "volume_above_measured_percent": 15.0, "magnetic_order": "none"}, {"method": "vdW-DF3-opt2", "program": "VASP 6.6.1", "values": {"formation energy": -0.25}, "minus_measured": {"formation energy": 0.055}, "volume_above_measured_percent": 0.0, "magnetic_order": "none"}, {"method": "BEEF-vdW, with its ensemble's spread", "program": "VASP 6.6.1", "relaxed_again_from": "r²SCAN", "uncertainty_of_the_calculation": {"formation energy": 0.08}, "values": {"formation energy": -0.204}, "minus_measured": {"formation energy": 0.101}}], "meta-GGAs": [{"method": "LAK", "program": "VASP 6.6.1", "values": {"formation energy": -0.07}, "minus_measured": {"formation energy": 0.235}, "volume_above_measured_percent": 5.3, "magnetic_order": "ferromagnetic"}, {"method": "MS2", "program": "VASP 6.6.1", "values": {"formation energy": -0.228}, "minus_measured": {"formation energy": 0.077}, "volume_above_measured_percent": -3.0, "magnetic_order": "none", "notes_on_the_results": {"notes": ["Its formation energy is from ferromagnetic fcc Co (space group Fm-3m, not its usual form) and α-Ga (space group Cmce)."]}}, {"method": "OFR2", "program": "VASP 6.6.1", "notes": ["In our tests this functional took one or more elements, which it isn't run on, to energies that seem too low by over 0.1 eV per atom. A compound could do the same."], "values": {"formation energy": -0.242}, "minus_measured": {"formation energy": 0.063}, "volume_above_measured_percent": -3.0, "magnetic_order": "none"}, {"method": "revTPSS", "program": "VASP 6.6.1", "notes": ["In our tests this functional took one or more elements, which it isn't run on, to energies that seem too low by over 0.1 eV per atom. A compound could do the same."], "values": {"formation energy": -0.305}, "minus_measured": {"formation energy": 0.0}, "volume_above_measured_percent": -3.6, "magnetic_order": "none"}, {"method": "r²SCAN", "program": "our DFT code", "values": {"formation energy": -0.187, "cohesive energy": 3.5}, "minus_measured": {"formation energy": 0.118, "cohesive energy": -0.03}, "volume_above_measured_percent": -2.0, "magnetic_order": "none", "vCPU_hours": 0.84, "longest_run": "Our DFT code, r²SCAN single point (32 atoms, 4×4×4 k-mesh, spin-polarised, light settings): 30 s on 16 vCPUs (AMD EPYC)", "notes_on_the_results": {"notes": ["Its formation energy is from ferromagnetic fcc Co (space group Fm-3m, lower in r²SCAN than its usual form) and α-Ga (space group Cmce)."]}}, {"method": "r²SCAN", "program": "VASP 6.6.1", "values": {"formation energy": -0.183, "cohesive energy": 3.49}, "minus_measured": {"formation energy": 0.122, "cohesive energy": -0.04}, "volume_above_measured_percent": -2.1, "magnetic_order": "none", "notes_on_the_results": {"notes": ["Its formation energy is from ferromagnetic fcc Co (space group Fm-3m, lower in r²SCAN than its usual form) and α-Ga (space group Cmce)."]}}, {"method": "r²SCAN", "program": "ABINIT 10.8.3", "values": {"formation energy": -0.185}, "minus_measured": {"formation energy": 0.12}, "volume_above_measured_percent": -1.8, "magnetic_order": "none", "notes_on_the_results": {"notes": ["Its formation energy is from ferromagnetic fcc Co (space group Fm-3m, lower in r²SCAN than its usual form) and α-Ga (space group Cmce)."]}}, {"method": "r²SCAN+D3", "program": "our DFT code", "values": {"formation energy": -0.2}, "minus_measured": {"formation energy": 0.105}, "volume_above_measured_percent": -3.6, "magnetic_order": "none", "vCPU_hours": 1.0, "longest_run": "Our DFT code, r²SCAN+D3 single point with band energies (16 atoms, 192 k-points, bands at 294 k-points): 72 s on 16 vCPUs (AMD EPYC)"}, {"method": "r²SCAN+D4", "program": "our DFT code", "values": {"formation energy": -0.201}, "minus_measured": {"formation energy": 0.104}, "volume_above_measured_percent": -3.4, "magnetic_order": "none", "vCPU_hours": 0.79, "longest_run": "Our DFT code, r²SCAN+D4 single point (16 atoms, 128 k-points, spin-polarised, light settings): 35 s on 4 vCPUs (AMD EPYC)"}, {"method": "r²SCAN+rVV10", "program": "our DFT code", "values": {"formation energy": -0.195, "cohesive energy": 3.72}, "minus_measured": {"formation energy": 0.11, "cohesive energy": 0.19}, "volume_above_measured_percent": -3.1, "magnetic_order": "none", "vCPU_hours": 0.85, "longest_run": "Our DFT code, r²SCAN+rVV10 single point with band energies (16 atoms, 192 k-points, bands at 294 k-points): 41 s on 16 vCPUs (Intel Xeon)", "notes_on_the_results": {"notes": ["Its formation energy is from ferromagnetic fcc Co (space group Fm-3m, lower in r²SCAN+rVV10 than its usual form) and α-Ga (space group Cmce)."]}}, {"method": "r²SCAN-L", "program": "VASP 6.6.1", "notes": ["In our tests this functional took one or more elements, which it isn't run on, to energies that seem too low by over 0.1 eV per atom. A compound could do the same."], "values": {"formation energy": -0.196}, "minus_measured": {"formation energy": 0.109}, "volume_above_measured_percent": -0.7, "magnetic_order": "none", "notes_on_the_results": {"notes": ["Its formation energy is from ferromagnetic fcc Co (space group Fm-3m, not its usual form) and α-Ga (space group Cmce)."]}}], "hybrid functionals": [{"method": "B3LYP", "program": "our DFT code", "values": {"formation energy": -0.103}, "minus_measured": {"formation energy": 0.202}, "volume_above_measured_percent": 3.1, "magnetic_order": "none", "vCPU_hours": 4.7, "longest_run": "Our DFT code, B3LYP relaxation (16 atoms, 54 k-points, 5 steps): 8.7 min on 16 vCPUs (Intel Xeon)"}, {"method": "HSE06", "program": "our DFT code", "values": {"formation energy": -0.133}, "minus_measured": {"formation energy": 0.172}, "volume_above_measured_percent": -2.2, "magnetic_order": "none", "vCPU_hours": 4.0, "longest_run": "Our DFT code, HSE06 relaxation (16 atoms, 54 k-points, 3 steps): 3.5 min on 16 vCPUs (AMD EPYC)"}, {"method": "HSE06+D3", "program": "our DFT code", "values": {"formation energy": -0.182}, "minus_measured": {"formation energy": 0.123}, "volume_above_measured_percent": -6.5, "magnetic_order": "none", "vCPU_hours": 5.1, "longest_run": "Our DFT code, HSE06+D3 relaxation (16 atoms, 54 k-points, 4 steps): 6.4 min on 16 vCPUs (Intel Xeon)"}, {"method": "HSEsol", "program": "our DFT code", "values": {"formation energy": -0.183}, "minus_measured": {"formation energy": 0.122}, "volume_above_measured_percent": -5.2, "magnetic_order": "none", "vCPU_hours": 4.1, "longest_run": "Our DFT code, HSEsol single point (16 atoms, 54 k-points, spin-polarised): 5.3 min on 16 vCPUs (Intel Xeon)"}, {"method": "PBE0", "program": "our DFT code", "values": {"formation energy": -0.144}, "minus_measured": {"formation energy": 0.161}, "volume_above_measured_percent": -2.5, "magnetic_order": "none", "vCPU_hours": 5.1, "longest_run": "Our DFT code, PBE0 relaxation (16 atoms, 54 k-points, 4 steps): 7.5 min on 16 vCPUs (AMD EPYC)"}, {"method": "r²SCAN0", "program": "our DFT code", "values": {"formation energy": -0.068}, "minus_measured": {"formation energy": 0.237}, "volume_above_measured_percent": -0.9, "magnetic_order": "ferromagnetic", "vCPU_hours": 6.7, "longest_run": "Our DFT code, r²SCAN0 relaxation (16 atoms, 54 k-points, spin-polarised, 4 steps): 8.7 min on 16 vCPUs (AMD EPYC)", "notes_on_the_results": {"notes": ["Its formation energy is from hcp Co (space group P6_3/mmc, antiferromagnetic in the lowest state that our search found in r²SCAN0, unlike the real metal) and α-Ga (space group Cmce)."]}}, {"method": "r²SCANh", "program": "our DFT code", "values": {"formation energy": -0.138}, "minus_measured": {"formation energy": 0.167}, "volume_above_measured_percent": -3.2, "magnetic_order": "none", "vCPU_hours": 6.1, "longest_run": "Our DFT code, r²SCANh relaxation (16 atoms, 54 k-points, 4 steps): 6.8 min on 16 vCPUs (Intel Xeon)"}], "the RPA": [{"method": "RPA", "program": "VASP 6.6.1", "structure_from": "r²SCAN", "qualified_as": {"formation energy": "from ferromagnetic hcp Co"}, "uncertainty_of_the_calculation": {"formation energy": 0.04, "cohesive energy": 0.17}, "notes": ["The RPA's orbitals, r²SCAN's and not PBEsol's, were chosen here partly because they matched measured energies and volumes slightly better, in tests that may have included this crystal."], "values": {"formation energy": -0.25, "cohesive energy": 3.35}, "minus_measured": {"formation energy": 0.05, "cohesive energy": -0.18}}]}, "without_a_value": [{"methods": ["SCAN in VASP"], "why": "Our set-up doesn't run it."}, {"methods": ["PBE+U in our DFT code"], "why": "Our set-up doesn't run it: PBE+U's Hubbard U and elements' energies were fitted to oxides, and don't hold in an alloy."}, {"methods": ["AFQMC on cohesion, on r²SCAN in our DFT code"], "why": "Our set-up doesn't run it: As it's set up here, AFQMC walks closed shells at one k-point, so it takes only an insulator without moments, and this crystal isn't one."}, {"methods": ["diffusion Monte Carlo on cohesion, on r²SCAN in our DFT code"], "why": "Our set-up doesn't run it: As it's set up here, diffusion Monte Carlo takes only an insulator without moments, and this crystal isn't one."}]}